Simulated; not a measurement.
{"formula": "Y2O3", "space_group": "Ia-3", "property": "cell", "units": {"volume": "Å³ per atom", "a": "Å"}, "notes": ["The measured volume is a single paper's, mostly at room temperature, and other papers' can differ from it by 1 or 2%.", "A calculated cell leaves out zero-point and thermal expansion, unless its method names them.", "The starting structure is a measured one from the Crystallography Open Database, with 40 atoms in the primitive cell.", "A method without structure_from relaxed the crystal itself. Its time sums all of its runs on this crystal, with any search of magnetic orders. A method with structure_from starts from that ground state, whose runs its time leaves out, and so does one with relaxed_again_from, which then relaxes the crystal by its own method. Runs on elements and free atoms, which many crystals share, are mostly left out too. Machines differ, so like runs' times can differ severalfold. K-points are counted before symmetry."], "measured": [{"quantity": "volume", "value": 14.9, "conditions": "at 295 K", "source": "Ferreira et al., Journal of Synchrotron Radiation, 2005; COD 1513300"}, {"quantity": "a", "value": 10.604, "conditions": "at 295 K", "source": "Ferreira et al., Journal of Synchrotron Radiation, 2005; COD 1513300"}], "calculated": {"the local density approximation": [{"method": "LDA", "program": "our DFT code", "values": {"volume": 14.29, "a": 10.455}, "minus_measured": {"volume": -0.61, "a": -0.149}, "volume_above_measured_percent": -4.2, "vCPU_hours": 0.23, "longest_run": "Our DFT code, LDA single point (40 atoms, 3×3×3 k-mesh, spin-polarised): 25 s on 4 vCPUs (AMD EPYC)"}], "GGAs": [{"method": "BLYP", "program": "our DFT code", "values": {"volume": 15.56, "a": 10.756}, "minus_measured": {"volume": 0.66, "a": 0.152}, "volume_above_measured_percent": 4.4, "vCPU_hours": 0.36, "longest_run": "Our DFT code, BLYP relaxation (40 atoms, 3×3×3 k-mesh, 6 steps): 38 s on 16 vCPUs (AMD EPYC)"}, {"method": "PBE", "program": "VASP 6.6.1", "values": {"volume": 15.14, "a": 10.66}, "minus_measured": {"volume": 0.24, "a": 0.056}, "volume_above_measured_percent": 1.6}, {"method": "PBE", "program": "our DFT code", "values": {"volume": 15.13, "a": 10.657}, "minus_measured": {"volume": 0.23, "a": 0.053}, "volume_above_measured_percent": 1.5, "vCPU_hours": 0.23, "longest_run": "Our DFT code, PBE single point with band energies (40 atoms, 3×3×3 k-mesh, bands at 26 k-points): 22 s on 16 vCPUs (Intel Xeon)"}, {"method": "PBEsol", "program": "our DFT code", "values": {"volume": 14.65, "a": 10.544}, "minus_measured": {"volume": -0.25, "a": -0.06}, "volume_above_measured_percent": -1.7, "vCPU_hours": 0.22, "longest_run": "Our DFT code, PBEsol single point (40 atoms, 3×3×3 k-mesh, spin-polarised): 28 s on 4 vCPUs (AMD EPYC)"}, {"method": "PBEsol", "program": "VASP 6.6.1", "values": {"volume": 14.66, "a": 10.547}, "minus_measured": {"volume": -0.24, "a": -0.057}, "volume_above_measured_percent": -1.6}, {"method": "revPBE", "program": "our DFT code", "values": {"volume": 15.4, "a": 10.721}, "minus_measured": {"volume": 0.5, "a": 0.117}, "volume_above_measured_percent": 3.3, "vCPU_hours": 0.32, "longest_run": "Our DFT code, revPBE single point with band energies (40 atoms, 3×3×3 k-mesh, bands at 12 k-points): 30 s on 16 vCPUs (Intel Xeon)"}, {"method": "RPBE", "program": "our DFT code", "values": {"volume": 15.5, "a": 10.744}, "minus_measured": {"volume": 0.6, "a": 0.14}, "volume_above_measured_percent": 4.0, "vCPU_hours": 0.32, "longest_run": "Our DFT code, RPBE relaxation (40 atoms, 3×3×3 k-mesh, 6 steps): 37 s on 16 vCPUs (AMD EPYC)"}, {"method": "PBEsol, at 300 K with vibrations, on the crystal relaxed again in that", "program": "Our DFT code; the learned potential PET-OMAD; the learned potential PET-MAD; the learned potential PET-OMat", "relaxed_again_from": "r²SCAN", "calculation": "quasi-harmonic phonons", "notes": ["Learned potentials only chose its wavevectors and screened its stability."], "values": {"volume": 14.79}, "details": {"volume": "and 14.65 without them"}, "minus_measured": {"volume": -0.11}, "vCPU_hours": 4.6, "longest_run": "Our DFT code, PBEsol single point (80 atoms, 12 k-points): 75 s on 16 vCPUs (Intel Xeon)"}], "GGAs with dispersion forces": [{"method": "BEEF-vdW", "program": "VASP 6.6.1", "values": {"volume": 15.31, "a": 10.7}, "minus_measured": {"volume": 0.41, "a": 0.096}, "volume_above_measured_percent": 2.7}, {"method": "optB86b-vdW", "program": "VASP 6.6.1", "values": {"volume": 14.89, "a": 10.6}, "minus_measured": {"volume": -0.01, "a": -0.004}, "volume_above_measured_percent": -0.1}, {"method": "PBE+D3", "program": "our DFT code", "values": {"volume": 14.87, "a": 10.596}, "minus_measured": {"volume": -0.03, "a": -0.008}, "volume_above_measured_percent": -0.2, "vCPU_hours": 0.24, "longest_run": "Our DFT code, PBE+D3 single point with band energies (40 atoms, 3×3×3 k-mesh, bands at 26 k-points): 22 s on 16 vCPUs (Intel Xeon)"}, {"method": "rev-vdW-DF2", "program": "VASP 6.6.1", "values": {"volume": 14.93, "a": 10.61}, "minus_measured": {"volume": 0.03, "a": 0.006}, "volume_above_measured_percent": 0.2}, {"method": "revPBE+D3", "program": "our DFT code", "values": {"volume": 14.89, "a": 10.601}, "minus_measured": {"volume": -0.01, "a": -0.003}, "volume_above_measured_percent": -0.1, "vCPU_hours": 0.23, "longest_run": "Our DFT code, revPBE+D3 single point (40 atoms, 3×3×3 k-mesh, spin-polarised): 27 s on 4 vCPUs (AMD EPYC)"}, {"method": "rVV10", "program": "VASP 6.6.1", "values": {"volume": 15.29, "a": 10.694}, "minus_measured": {"volume": 0.39, "a": 0.09}, "volume_above_measured_percent": 2.6}, {"method": "vdW-DF-cx", "program": "VASP 6.6.1", "values": {"volume": 14.77, "a": 10.572}, "minus_measured": {"volume": -0.13, "a": -0.032}, "volume_above_measured_percent": -0.9}, {"method": "vdW-DF2", "program": "VASP 6.6.1", "values": {"volume": 15.81, "a": 10.815}, "minus_measured": {"volume": 0.91, "a": 0.211}, "volume_above_measured_percent": 6.1}, {"method": "vdW-DF3-opt2", "program": "VASP 6.6.1", "values": {"volume": 14.87, "a": 10.595}, "minus_measured": {"volume": -0.03, "a": -0.009}, "volume_above_measured_percent": -0.3}], "meta-GGAs": [{"method": "LAK", "program": "VASP 6.6.1", "values": {"volume": 15.31, "a": 10.699}, "minus_measured": {"volume": 0.41, "a": 0.095}, "volume_above_measured_percent": 2.7}, {"method": "MS2", "program": "VASP 6.6.1", "values": {"volume": 14.85, "a": 10.591}, "minus_measured": {"volume": -0.05, "a": -0.013}, "volume_above_measured_percent": -0.4}, {"method": "revTPSS", "program": "VASP 6.6.1", "values": {"volume": 15.0, "a": 10.628}, "minus_measured": {"volume": 0.1, "a": 0.024}, "volume_above_measured_percent": 0.7}, {"method": "r²SCAN", "program": "our DFT code", "values": {"volume": 14.93, "a": 10.61}, "minus_measured": {"volume": 0.03, "a": 0.006}, "volume_above_measured_percent": 0.2, "vCPU_hours": 0.14, "H100_GPU_hours": 0.0015, "longest_run": "Our DFT code, r²SCAN single point (40 atoms, 3×3×3 k-mesh, spin-polarised): 53 s on 4 vCPUs (Intel Xeon Platinum 8488C)"}, {"method": "r²SCAN", "program": "VASP 6.6.1", "values": {"volume": 14.94, "a": 10.613}, "minus_measured": {"volume": 0.04, "a": 0.009}, "volume_above_measured_percent": 0.2}, {"method": "r²SCAN", "program": "ABINIT 10.8.3", "values": {"volume": 14.91, "a": 10.606}, "minus_measured": {"volume": 0.01, "a": 0.002}, "volume_above_measured_percent": 0.0}, {"method": "r²SCAN+D3", "program": "our DFT code", "values": {"volume": 14.82, "a": 10.583}, "minus_measured": {"volume": -0.08, "a": -0.021}, "volume_above_measured_percent": -0.6, "vCPU_hours": 0.29, "longest_run": "Our DFT code, r²SCAN+D3 relaxation (40 atoms, 3×3×3 k-mesh, 4 steps): 23 s on 16 vCPUs (AMD EPYC)"}, {"method": "r²SCAN+D4", "program": "our DFT code", "values": {"volume": 14.84, "a": 10.589}, "minus_measured": {"volume": -0.06, "a": -0.015}, "volume_above_measured_percent": -0.4, "vCPU_hours": 0.45, "longest_run": "Our DFT code, r²SCAN+D4 single point with band energies (40 atoms, 3×3×3 k-mesh, bands at 26 k-points): 31 s on 16 vCPUs (Intel Xeon)"}, {"method": "r²SCAN+rVV10", "program": "our DFT code", "values": {"volume": 14.82, "a": 10.584}, "minus_measured": {"volume": -0.08, "a": -0.02}, "volume_above_measured_percent": -0.6, "vCPU_hours": 0.5, "longest_run": "Our DFT code, r²SCAN+rVV10 single point (40 atoms, 3×3×3 k-mesh, spin-polarised): 43 s on 16 vCPUs (AMD EPYC)"}, {"method": "SCAN", "program": "VASP 6.6.1", "values": {"volume": 14.87, "a": 10.597}, "minus_measured": {"volume": -0.03, "a": -0.007}, "volume_above_measured_percent": -0.2}, {"method": "r²SCAN, at 300 K with vibrations", "program": "Our DFT code; the learned potential PET-OMAD; the learned potential PET-MAD; the learned potential PET-OMat", "structure_from": "r²SCAN", "calculation": "quasi-harmonic phonons", "notes": ["Learned potentials only chose its wavevectors and screened its stability."], "values": {"volume": 15.07}, "details": {"volume": "and 14.93 without them"}, "minus_measured": {"volume": 0.17}, "vCPU_hours": 5.7, "longest_run": "Our DFT code, r²SCAN single point (80 atoms, 12 k-points): 1.7 min on 16 vCPUs (Intel Xeon)"}], "hybrid functionals": [{"method": "B3LYP", "program": "our DFT code", "values": {"volume": 15.21, "a": 10.676}, "minus_measured": {"volume": 0.31, "a": 0.072}, "volume_above_measured_percent": 2.1, "vCPU_hours": 1.6, "longest_run": "Our DFT code, B3LYP relaxation (40 atoms, 2×2×2 k-mesh, 5 steps): 3.7 min on 16 vCPUs (AMD EPYC)"}, {"method": "HSE06", "program": "our DFT code", "values": {"volume": 14.84, "a": 10.588}, "minus_measured": {"volume": -0.06, "a": -0.016}, "volume_above_measured_percent": -0.5, "vCPU_hours": 1.4, "longest_run": "Our DFT code, HSE06 relaxation (40 atoms, 2×2×2 k-mesh, 5 steps): 2.8 min on 16 vCPUs (AMD EPYC)"}, {"method": "HSE06", "program": "VASP 6.6.1", "values": {"volume": 14.83, "a": 10.585}, "minus_measured": {"volume": -0.07, "a": -0.019}, "volume_above_measured_percent": -0.5}, {"method": "HSE06+D3", "program": "our DFT code", "values": {"volume": 14.5, "a": 10.508}, "minus_measured": {"volume": -0.4, "a": -0.096}, "volume_above_measured_percent": -2.7, "vCPU_hours": 1.6, "longest_run": "Our DFT code, HSE06+D3 relaxation (40 atoms, 2×2×2 k-mesh, 5 steps): 2.7 min on 16 vCPUs (AMD EPYC)"}, {"method": "HSEsol", "program": "our DFT code", "values": {"volume": 14.52, "a": 10.511}, "minus_measured": {"volume": -0.38, "a": -0.093}, "volume_above_measured_percent": -2.6, "vCPU_hours": 1.3, "longest_run": "Our DFT code, HSEsol relaxation (40 atoms, 2×2×2 k-mesh, 5 steps): 3.2 min on 16 vCPUs (AMD EPYC)"}, {"method": "PBE0", "program": "our DFT code", "values": {"volume": 14.84, "a": 10.589}, "minus_measured": {"volume": -0.06, "a": -0.015}, "volume_above_measured_percent": -0.4, "vCPU_hours": 1.6, "longest_run": "Our DFT code, PBE0 relaxation (40 atoms, 2×2×2 k-mesh, 5 steps): 4.0 min on 16 vCPUs (AMD EPYC)"}, {"method": "r²SCAN0", "program": "our DFT code", "values": {"volume": 14.76, "a": 10.57}, "minus_measured": {"volume": -0.14, "a": -0.034}, "volume_above_measured_percent": -1.0, "vCPU_hours": 1.6, "longest_run": "Our DFT code, r²SCAN0 relaxation (40 atoms, 2×2×2 k-mesh, 5 steps): 4.2 min on 16 vCPUs (AMD EPYC)"}, {"method": "r²SCANh", "program": "our DFT code", "values": {"volume": 14.86, "a": 10.594}, "minus_measured": {"volume": -0.04, "a": -0.01}, "volume_above_measured_percent": -0.3, "vCPU_hours": 1.2, "longest_run": "Our DFT code, r²SCANh relaxation (40 atoms, 2×2×2 k-mesh, 4 steps): 2.8 min on 16 vCPUs (AMD EPYC)"}]}, "without_a_value": [{"methods": ["AM05 in VASP"], "why": "Our set-up doesn't run it."}, {"methods": ["optB88-vdW in VASP"], "why": "Our set-up doesn't run it."}, {"methods": ["r²SCAN-L in VASP"], "why": "Our set-up doesn't run it."}, {"methods": ["OFR2 in VASP"], "why": "Our set-up doesn't run it."}, {"methods": ["AFQMC on the volume, on r²SCAN in our DFT code"], "why": "Our set-up doesn't run it: Its cell has over 168 electrons to be walked, which is too many for the memory that a run is given here."}]}